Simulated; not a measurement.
{"formula": "SnS2", "space_group": "P-3m1", "property": "heat capacity and entropy", "units": {"heat capacity": "J/(K·mol of atoms)", "standard entropy": "J/(K·mol of atoms)"}, "notes": ["A measured heat capacity is at constant pressure, and so tends to lie above one at constant volume. It also includes any share of the spins and of the conduction electrons.", "A measured entropy includes any share of the spins and of the conduction electrons, and what expansion adds, which a value at a fixed volume leaves out.", "The starting structure is a measured one from the Crystallography Open Database, with 3 atoms in the primitive cell.", "A method without structure_from relaxed the crystal itself. Its time sums all of its runs on this crystal, with any search of magnetic orders. A method with structure_from starts from that ground state, whose runs its time leaves out, and so does one with relaxed_again_from, which then relaxes the crystal by its own method. Runs on elements and free atoms, which many crystals share, are mostly left out too. Machines differ, so like runs' times can differ severalfold. K-points are counted before symmetry."], "measured": [{"quantity": "heat capacity", "value": 23.37, "conditions": "at 298 K", "source": "assessed by Robie and Hemingway, U.S. Geological Survey Bulletin 2131, 1995"}, {"quantity": "standard entropy", "value": 29.17, "conditions": "at 298 K", "source": "assessed by Robie and Hemingway, U.S. Geological Survey Bulletin 2131, 1995"}], "calculated": {"learned potentials": [{"method": "PET-MAD", "program": "the learned potential PET-MAD", "relaxed_again_from": "r²SCAN+rVV10", "calculation": "harmonic phonons in a learned potential", "qualified_as": {"heat capacity": "harmonic, at constant volume, on a structure that the potential relaxed and DFT didn't, at 298 K", "standard entropy": "harmonic, on a structure that the potential relaxed and DFT didn't, at 298 K"}, "notes": ["PET-MAD learned no dispersion forces, so the low modes that move whole layers, chains or molecules are unsure."], "values": {"heat capacity": 22.7, "standard entropy": 29.7}, "minus_measured": {"heat capacity": -0.7, "standard entropy": 0.5}, "vCPU_hours": 0.026, "longest_run": "phonopy, phonon spectrum and thermal properties from given force constants (3 atoms): 2 s on 4 vCPUs (AMD EPYC)"}, {"method": "PET-OMAD", "program": "the learned potential PET-OMAD", "relaxed_again_from": "r²SCAN+rVV10", "calculation": "harmonic phonons in a learned potential", "qualified_as": {"heat capacity": "harmonic, at constant volume, on a structure that the potential relaxed and DFT didn't, at 298 K", "standard entropy": "harmonic, on a structure that the potential relaxed and DFT didn't, at 298 K"}, "notes": ["PET-OMAD learned no dispersion forces, so the low modes that move whole layers, chains or molecules are unsure."], "values": {"heat capacity": 22.7, "standard entropy": 29.8}, "minus_measured": {"heat capacity": -0.7, "standard entropy": 0.6}, "vCPU_hours": 0.021, "longest_run": "phonopy, phonon spectrum and thermal properties from given force constants (3 atoms): 3 s on 4 vCPUs (AMD EPYC)"}, {"method": "PET-OMat", "program": "the learned potential PET-OMat", "relaxed_again_from": "r²SCAN+rVV10", "calculation": "harmonic phonons in a learned potential", "qualified_as": {"heat capacity": "harmonic, at constant volume, on a structure that the potential relaxed and DFT didn't, at 298 K", "standard entropy": "harmonic, on a structure that the potential relaxed and DFT didn't, at 298 K"}, "notes": ["PET-OMat learned no dispersion forces, so the low modes that move whole layers, chains or molecules are unsure."], "values": {"heat capacity": 22.8, "standard entropy": 30.5}, "minus_measured": {"heat capacity": -0.6, "standard entropy": 1.3}, "vCPU_hours": 0.031, "longest_run": "phonopy, phonon dispersion from given force constants (3 atoms): 2 s on 4 vCPUs (AMD EPYC)"}], "GGAs": [{"method": "PBEsol", "program": "dft", "relaxed_again_from": "r²SCAN+rVV10", "calculation": "harmonic phonons", "qualified_as": {"heat capacity": "harmonic, at constant volume, at 298 K, on the crystal relaxed again in that", "standard entropy": "harmonic, at 298 K, on the crystal relaxed again in that"}, "values": {"heat capacity": 22.7, "standard entropy": 30.2}, "minus_measured": {"heat capacity": -0.7, "standard entropy": 1.0}, "vCPU_hours": 2.6, "longest_run": "PBEsol single point (9 atoms, 192 k-points): 48 s on 4 vCPUs (Intel Xeon)", "notes_on_the_results": {"notes": ["The crystal was first relaxed again in that method, from 23.08 to 23.35 Å³ per atom. That method has no dispersion forces, so the low modes that move whole layers, chains or molecules are unsure."]}}], "meta-GGAs": [{"method": "r²SCAN+rVV10", "program": "dft", "structure_from": "r²SCAN+rVV10", "calculation": "harmonic phonons", "qualified_as": {"heat capacity": "harmonic, at constant volume, at 298 K", "standard entropy": "harmonic, at 298 K"}, "values": {"heat capacity": 22.6, "standard entropy": 29.0}, "minus_measured": {"heat capacity": -0.8, "standard entropy": -0.2}, "vCPU_hours": 14, "longest_run": "r²SCAN+rVV10 single point (18 atoms, 96 k-points): 3.2 min on 16 vCPUs (Intel Xeon)"}, {"method": "r²SCAN+rVV10, quasi-harmonic to first order, at constant pressure, with the electrons' part, if any, at 300 K", "program": "The DFT code; the learned potential PET-OMAD; the learned potential PET-MAD; the learned potential PET-OMat", "structure_from": "r²SCAN+rVV10", "calculation": "quasi-harmonic phonons", "notes": ["Learned potentials only chose its wavevectors and screened its stability."], "values": {"heat capacity": 22.7}, "minus_measured": {"heat capacity": -0.7}, "vCPU_hours": 49, "longest_run": "r²SCAN+rVV10 single point (15 atoms, 80 k-points): 2.3 min on 16 vCPUs (Intel Xeon)", "notes_on_the_results": {"notes": ["A superlattice 11.0 Å across was passed over, since its interpolated modes dip too low."]}}]}, "without_a_value": [{"methods": ["quasi-harmonic phonons (functional: PBEsol)"], "why": "Our set-up doesn't run it: A crystal of layers, chains or molecules needs r2SCAN for its expansion, since that comes with the dispersion that holds them together."}, {"methods": ["quasi-harmonic phonons in a learned potential (potential: PET-MAD)", "quasi-harmonic phonons in a learned potential (potential: PET-OMAD)", "quasi-harmonic phonons in a learned potential (potential: PET-OMat)"], "why": "Our set-up doesn't run it: These potentials have no dispersion, so they give no expansion for a crystal of layers, chains or molecules."}]}